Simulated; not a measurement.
{"formula": "CaIrO3", "space_group": "Cmcm", "property": "magnetic order and moments", "units": {}, "notes": ["A real order can be non-collinear, or repeat over a longer distance than any of the few arrangements that are calculated.", "A calculated order is given here only by its sort, so an antiferromagnetic one may have another pattern than the measured one.", "The measured volume is a single paper's, mostly at room temperature, and other papers' can differ from it by 1 or 2%.", "The starting structure is a measured one from the Crystallography Open Database, with 10 atoms in the primitive cell.", "Each ground state has the lowest of a few collinear magnetic orders, which needn't be the real crystal's.", "A method without structure_from relaxed the crystal itself. Its time sums all of its runs on this crystal, with any search of magnetic orders. A method with structure_from starts from that ground state, whose runs its time leaves out, and so does one with relaxed_again_from, which then relaxes the crystal by its own method. Runs on elements and free atoms, which many crystals share, are mostly left out too. Machines differ, so like runs' times can differ severalfold. K-points are counted before symmetry."], "notes_on_several_methods": [{"methods": ["AM05, among collinear orders", "BLYP, among collinear orders", "PBE, among collinear orders", "PBEsol, among collinear orders", "revPBE, among collinear orders", "RPBE, among collinear orders", "BEEF-vdW, among collinear orders", "optB86b-vdW, among collinear orders", "optB88-vdW, among collinear orders", "PBE+D3, among collinear orders", "rev-vdW-DF2, among collinear orders", "revPBE+D3, among collinear orders", "rVV10, among collinear orders", "vdW-DF-cx, among collinear orders", "vdW-DF2, among collinear orders", "vdW-DF3-opt2, among collinear orders", "MS2, among collinear orders", "revTPSS, among collinear orders", "r²SCAN+D3, among collinear orders", "r²SCAN+D4, among collinear orders", "r²SCAN+rVV10, among collinear orders", "r²SCAN, among collinear orders"], "note": "The ground state's runs didn't search the filling of the open d or f shell, so a state of lower energy, perhaps with a gap, may have been missed."}], "measured": [{"quantity": "magnetic order", "value": "antiferromagnetic", "conditions": "in a stripe pattern, with slight canting, at 10 K, by resonant x-ray diffraction, on a single crystal", "source": "Ohgushi et al., arXiv:1108.4523, 2011"}], "calculated": {"the local density approximation": [{"method": "LDA, among collinear orders", "program": "our DFT code", "values": {"magnetic order": "none"}, "volume_above_measured_percent": -4.7, "vCPU_hours": 0.14, "longest_run": "Our DFT code, LDA relaxation (10 atoms, 400 k-points, 6 steps): 16 s on 4 vCPUs (AMD EPYC)"}], "GGAs": [{"method": "AM05, among collinear orders", "program": "VASP 6.6.1", "qualified_as": {"magnetic order": "undecided"}, "values": {"magnetic order": "ferromagnetic"}, "volume_above_measured_percent": -1.4}, {"method": "BLYP, among collinear orders", "program": "our DFT code", "values": {"magnetic order": "antiferromagnetic"}, "volume_above_measured_percent": 6.4, "vCPU_hours": 1.5, "longest_run": "Our DFT code, BLYP single point with band energies (20 atoms, 384 k-points, bands at 188 k-points, spin-polarised): 1.7 min on 16 vCPUs (Intel Xeon)"}, {"method": "PBE, among collinear orders", "program": "our DFT code", "values": {"magnetic order": "antiferromagnetic"}, "volume_above_measured_percent": 2.5, "vCPU_hours": 2.3, "longest_run": "Our DFT code, PBE single point (40 atoms, 48 k-points, spin-polarised, light settings): 2.3 min on 16 vCPUs (AMD EPYC)"}, {"method": "PBEsol, among collinear orders", "program": "our DFT code", "values": {"magnetic order": "antiferromagnetic"}, "volume_above_measured_percent": -1.6, "vCPU_hours": 1.2, "longest_run": "Our DFT code, PBEsol single point with band energies (20 atoms, 432 k-points, bands at 188 k-points, spin-polarised): 41 s on 16 vCPUs (AMD EPYC)"}, {"method": "revPBE, among collinear orders", "program": "our DFT code", "values": {"magnetic order": "antiferromagnetic"}, "volume_above_measured_percent": 4.8, "vCPU_hours": 1.4, "longest_run": "Our DFT code, revPBE single point with band energies (20 atoms, 384 k-points, bands at 188 k-points, spin-polarised): 64 s on 16 vCPUs (AMD EPYC)"}, {"method": "RPBE, among collinear orders", "program": "our DFT code", "values": {"magnetic order": "antiferromagnetic"}, "volume_above_measured_percent": 5.7, "vCPU_hours": 1.1, "longest_run": "Our DFT code, RPBE single point with band energies (20 atoms, 384 k-points, bands at 188 k-points, spin-polarised): 51 s on 16 vCPUs (AMD EPYC)"}], "GGAs with dispersion forces": [{"method": "BEEF-vdW, among collinear orders", "program": "VASP 6.6.1", "qualified_as": {"magnetic order": "undecided"}, "values": {"magnetic order": "antiferromagnetic"}, "volume_above_measured_percent": 4.1}, {"method": "optB86b-vdW, among collinear orders", "program": "VASP 6.6.1", "qualified_as": {"magnetic order": "undecided"}, "values": {"magnetic order": "antiferromagnetic"}, "volume_above_measured_percent": 0.0}, {"method": "optB88-vdW, among collinear orders", "program": "VASP 6.6.1", "qualified_as": {"magnetic order": "undecided"}, "values": {"magnetic order": "antiferromagnetic"}, "volume_above_measured_percent": 1.3}, {"method": "PBE+D3, among collinear orders", "program": "our DFT code", "values": {"magnetic order": "antiferromagnetic"}, "volume_above_measured_percent": 0.2, "vCPU_hours": 1.9, "longest_run": "Our DFT code, PBE+D3 single point (20 atoms, 384 k-points, spin-polarised): 87 s on 16 vCPUs (AMD EPYC)"}, {"method": "rev-vdW-DF2, among collinear orders", "program": "VASP 6.6.1", "qualified_as": {"magnetic order": "undecided"}, "values": {"magnetic order": "antiferromagnetic"}, "volume_above_measured_percent": 0.2}, {"method": "revPBE+D3, among collinear orders", "program": "our DFT code", "values": {"magnetic order": "antiferromagnetic"}, "volume_above_measured_percent": 0.1, "vCPU_hours": 1.1, "longest_run": "Our DFT code, revPBE+D3 single point with band energies (20 atoms, 384 k-points, bands at 188 k-points, spin-polarised): 45 s on 16 vCPUs (AMD EPYC)"}, {"method": "rVV10, among collinear orders", "program": "VASP 6.6.1", "values": {"magnetic order": "antiferromagnetic"}, "volume_above_measured_percent": 3.7}, {"method": "vdW-DF-cx, among collinear orders", "program": "VASP 6.6.1", "qualified_as": {"magnetic order": "undecided"}, "caution": "Some of these results are doubtful; see the notes after them.", "values": {"magnetic order": "antiferromagnetic"}, "volume_above_measured_percent": -1.1, "notes_on_the_results": {"notes": ["The order that is lowest in the list has no final run to set against this one, so the pattern of the opposed spins is in doubt."]}}, {"method": "vdW-DF2, among collinear orders", "program": "VASP 6.6.1", "qualified_as": {"magnetic order": "undecided"}, "values": {"magnetic order": "antiferromagnetic"}, "volume_above_measured_percent": 8.3}, {"method": "vdW-DF3-opt2, among collinear orders", "program": "VASP 6.6.1", "qualified_as": {"magnetic order": "undecided"}, "values": {"magnetic order": "antiferromagnetic"}, "volume_above_measured_percent": -0.3}], "meta-GGAs": [{"method": "LAK, among collinear orders", "program": "VASP 6.6.1", "values": {"magnetic order": "antiferromagnetic"}, "volume_above_measured_percent": 2.7}, {"method": "MS2, among collinear orders", "program": "VASP 6.6.1", "qualified_as": {"magnetic order": "undecided"}, "notes": ["In our tests on magnetic metals, MS2's runs in VASP on one structure settled in states up to 0.17 eV per atom apart."], "values": {"magnetic order": "antiferromagnetic"}, "volume_above_measured_percent": -0.3}, {"method": "revTPSS, among collinear orders", "program": "VASP 6.6.1", "values": {"magnetic order": "antiferromagnetic"}, "volume_above_measured_percent": 0.1}, {"method": "r²SCAN+D3, among collinear orders", "program": "our DFT code", "qualified_as": {"magnetic order": "undecided"}, "values": {"magnetic order": "antiferromagnetic"}, "volume_above_measured_percent": -1.2, "vCPU_hours": 2.2, "longest_run": "Our DFT code, r²SCAN+D3 single point with band energies (20 atoms, 432 k-points, bands at 188 k-points, spin-polarised): 62 s on 16 vCPUs (AMD EPYC)"}, {"method": "r²SCAN+D4, among collinear orders", "program": "our DFT code", "qualified_as": {"magnetic order": "undecided"}, "values": {"magnetic order": "antiferromagnetic"}, "volume_above_measured_percent": -0.9, "vCPU_hours": 2.5, "longest_run": "Our DFT code, r²SCAN+D4 single point (20 atoms, 432 k-points, spin-polarised): 1.8 min on 16 vCPUs (Intel Xeon)"}, {"method": "r²SCAN+rVV10, among collinear orders", "program": "our DFT code", "qualified_as": {"magnetic order": "undecided"}, "values": {"magnetic order": "antiferromagnetic"}, "volume_above_measured_percent": -1.2, "vCPU_hours": 2.8, "longest_run": "Our DFT code, r²SCAN+rVV10 single point with band energies (20 atoms, 432 k-points, bands at 188 k-points, spin-polarised): 79 s on 16 vCPUs (AMD EPYC)"}, {"method": "r²SCAN, among collinear orders", "program": "our DFT code", "qualified_as": {"magnetic order": "undecided"}, "values": {"magnetic order": "antiferromagnetic"}, "volume_above_measured_percent": -0.1, "vCPU_hours": 2.2, "H100_GPU_hours": 0.0023, "longest_run": "Our DFT code, r²SCAN single point (20 atoms, 432 k-points, spin-polarised): 6.2 min on 4 vCPUs (AMD EPYC 7R43)"}, {"method": "r²SCAN, among collinear orders", "program": "VASP 6.6.1", "qualified_as": {"magnetic order": "undecided"}, "values": {"magnetic order": "ferromagnetic"}, "volume_above_measured_percent": -0.1}, {"method": "SCAN, among collinear orders", "program": "VASP 6.6.1", "values": {"magnetic order": "antiferromagnetic"}, "volume_above_measured_percent": -0.8}], "hybrid functionals": [{"method": "B3LYP, among a few collinear orders from r²SCAN's search", "program": "our DFT code", "qualified_as": {"magnetic order": "undecided"}, "values": {"magnetic order": "antiferromagnetic"}, "volume_above_measured_percent": 2.9, "vCPU_hours": 100, "H100_GPU_hours": 0.0011, "longest_run": "Our DFT code, B3LYP relaxation (20 atoms, 96 k-points, spin-polarised, 7 steps): 65 min on 32 vCPUs (AMD EPYC)"}, {"method": "HSE06+D3, among a few collinear orders from r²SCAN's search", "program": "our DFT code", "qualified_as": {"magnetic order": "undecided"}, "values": {"magnetic order": "antiferromagnetic"}, "volume_above_measured_percent": -3.1, "vCPU_hours": 56, "longest_run": "Our DFT code, HSE06+D3 relaxation (20 atoms, 96 k-points, spin-polarised, 6 steps): 37 min on 16 vCPUs (AMD EPYC)"}, {"method": "HSE06, among a few collinear orders from r²SCAN's search", "program": "our DFT code", "qualified_as": {"magnetic order": "undecided"}, "values": {"magnetic order": "antiferromagnetic"}, "volume_above_measured_percent": -0.5, "vCPU_hours": 62, "H100_GPU_hours": 0.0011, "longest_run": "Our DFT code, HSE06 relaxation (20 atoms, 96 k-points, spin-polarised, 6 steps): 33 min on 32 vCPUs (Intel Xeon)"}, {"method": "HSEsol, among a few collinear orders from r²SCAN's search", "program": "our DFT code", "qualified_as": {"magnetic order": "undecided"}, "values": {"magnetic order": "antiferromagnetic"}, "volume_above_measured_percent": -3.1, "vCPU_hours": 107, "H100_GPU_hours": 0.0011, "longest_run": "Our DFT code, HSEsol relaxation (20 atoms, 96 k-points, spin-polarised, 6 steps): 32 min on 32 vCPUs (Intel Xeon)"}, {"method": "PBE0, among a few collinear orders from r²SCAN's search", "program": "our DFT code", "qualified_as": {"magnetic order": "undecided"}, "values": {"magnetic order": "antiferromagnetic"}, "volume_above_measured_percent": -0.5, "vCPU_hours": 99, "H100_GPU_hours": 0.0011, "longest_run": "Our DFT code, PBE0 relaxation (20 atoms, 96 k-points, spin-polarised, 7 steps): 54 min on 32 vCPUs (Intel Xeon)"}, {"method": "r²SCAN0, among a few collinear orders from r²SCAN's search", "program": "our DFT code", "values": {"magnetic order": "antiferromagnetic"}, "volume_above_measured_percent": -1.8, "vCPU_hours": 51, "H100_GPU_hours": 0.0011, "longest_run": "Our DFT code, r²SCAN0 relaxation (20 atoms, 96 k-points, spin-polarised, 7 steps): 22 min on 32 vCPUs (AMD EPYC)"}, {"method": "r²SCANh, among a few collinear orders from r²SCAN's search", "program": "our DFT code", "qualified_as": {"magnetic order": "undecided"}, "values": {"magnetic order": "antiferromagnetic"}, "volume_above_measured_percent": -0.8, "vCPU_hours": 100, "H100_GPU_hours": 0.0011, "longest_run": "Our DFT code, r²SCANh relaxation (20 atoms, 96 k-points, spin-polarised, 7 steps): 52 min on 32 vCPUs (Intel Xeon)"}]}, "without_a_value": [{"methods": ["OFR2 in VASP"], "why": "Our set-up doesn't run it."}]}